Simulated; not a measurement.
{"formula": "Tl4PbTe3", "space_group": "I4/mcm", "property": "cell", "units": {"volume": "Å³ per atom", "a": "Å", "c": "Å"}, "notes": ["The measured volume is a single paper's, mostly at room temperature, and other papers' can differ from it by 1 or 2%.", "A calculated cell leaves out zero-point and thermal expansion, unless its method names them.", "The starting structure is a measured one from the Crystallography Open Database, with 16 atoms in the primitive cell.", "A method without structure_from relaxed the crystal itself. Its time sums all of its runs on this crystal, with any search of magnetic orders. A method with structure_from starts from that ground state, whose runs its time leaves out, and so does one with relaxed_again_from, which then relaxes the crystal by its own method. Runs on elements and free atoms, which many crystals share, are mostly left out too. Machines differ, so like runs' times can differ severalfold. K-points are counted before symmetry."], "measured": [{"quantity": "volume", "value": 31.96, "conditions": "at an unlisted temperature", "source": "Inorganic Materials (USSR) 24, 1265, 1988; COD 1539243"}, {"quantity": "a", "value": 8.849, "conditions": "at an unlisted temperature", "source": "Inorganic Materials (USSR) 24, 1265, 1988; COD 1539243"}, {"quantity": "c", "value": 13.059, "conditions": "at an unlisted temperature", "source": "Inorganic Materials (USSR) 24, 1265, 1988; COD 1539243"}], "calculated": {"the local density approximation": [{"method": "LDA", "program": "our DFT code", "values": {"volume": 29.96, "a": 8.638, "c": 12.847}, "minus_measured": {"volume": -2.0, "a": -0.211, "c": -0.212}, "volume_above_measured_percent": -6.3, "vCPU_hours": 0.36, "longest_run": "Our DFT code, LDA single point with band energies (16 atoms, 75 k-points, bands at 25 k-points): 32 s on 4 vCPUs (Intel Xeon)"}], "GGAs": [{"method": "AM05", "program": "VASP 6.6.1", "values": {"volume": 31.81, "a": 8.806, "c": 13.127}, "minus_measured": {"volume": -0.15, "a": -0.043, "c": 0.068}, "volume_above_measured_percent": -0.5}, {"method": "BLYP", "program": "our DFT code", "values": {"volume": 38.24, "a": 9.284, "c": 14.194}, "minus_measured": {"volume": 6.28, "a": 0.435, "c": 1.135}, "volume_above_measured_percent": 19.7, "vCPU_hours": 0.21, "longest_run": "Our DFT code, BLYP single point with band energies (16 atoms, 75 k-points, bands at 12 k-points): 25 s on 4 vCPUs (Intel Xeon)"}, {"method": "PBE", "program": "VASP 6.6.1", "values": {"volume": 34.05, "a": 8.993, "c": 13.476}, "minus_measured": {"volume": 2.09, "a": 0.144, "c": 0.417}, "volume_above_measured_percent": 6.6}, {"method": "PBE", "program": "our DFT code", "values": {"volume": 34.06, "a": 8.992, "c": 13.482}, "minus_measured": {"volume": 2.1, "a": 0.143, "c": 0.423}, "volume_above_measured_percent": 6.6, "vCPU_hours": 0.22, "longest_run": "Our DFT code, PBE single point with band energies (16 atoms, 75 k-points, bands at 3 k-points): 24 s on 4 vCPUs (Intel Xeon)"}, {"method": "PBEsol", "program": "our DFT code", "values": {"volume": 31.21, "a": 8.752, "c": 13.04}, "minus_measured": {"volume": -0.75, "a": -0.097, "c": -0.019}, "volume_above_measured_percent": -2.3, "vCPU_hours": 0.39, "longest_run": "Our DFT code, PBEsol single point with band energies (16 atoms, 75 k-points, bands at 31 k-points): 40 s on 4 vCPUs (Intel Xeon)"}, {"method": "PBEsol", "program": "VASP 6.6.1", "values": {"volume": 31.23, "a": 8.754, "c": 13.043}, "minus_measured": {"volume": -0.73, "a": -0.095, "c": -0.016}, "volume_above_measured_percent": -2.3}, {"method": "revPBE", "program": "our DFT code", "values": {"volume": 35.77, "a": 9.117, "c": 13.77}, "minus_measured": {"volume": 3.81, "a": 0.268, "c": 0.711}, "volume_above_measured_percent": 11.9, "vCPU_hours": 0.24, "longest_run": "Our DFT code, revPBE single point with band energies (16 atoms, 75 k-points, bands at 3 k-points): 23 s on 4 vCPUs (Intel Xeon)"}, {"method": "RPBE", "program": "our DFT code", "values": {"volume": 36.51, "a": 9.169, "c": 13.898}, "minus_measured": {"volume": 4.55, "a": 0.32, "c": 0.839}, "volume_above_measured_percent": 14.3, "vCPU_hours": 0.21, "longest_run": "Our DFT code, RPBE single point with band energies (16 atoms, 75 k-points, bands at 3 k-points): 22 s on 4 vCPUs (Intel Xeon)"}], "GGAs with dispersion forces": [{"method": "BEEF-vdW", "program": "VASP 6.6.1", "values": {"volume": 35.67, "a": 9.131, "c": 13.691}, "minus_measured": {"volume": 3.71, "a": 0.282, "c": 0.632}, "volume_above_measured_percent": 11.6}, {"method": "optB86b-vdW", "program": "VASP 6.6.1", "values": {"volume": 32.48, "a": 8.876, "c": 13.191}, "minus_measured": {"volume": 0.52, "a": 0.027, "c": 0.132}, "volume_above_measured_percent": 1.6}, {"method": "optB88-vdW", "program": "VASP 6.6.1", "values": {"volume": 33.53, "a": 8.962, "c": 13.357}, "minus_measured": {"volume": 1.57, "a": 0.113, "c": 0.298}, "volume_above_measured_percent": 4.9}, {"method": "PBE+D3", "program": "our DFT code", "values": {"volume": 32.01, "a": 8.833, "c": 13.129}, "minus_measured": {"volume": 0.05, "a": -0.016, "c": 0.07}, "volume_above_measured_percent": 0.2, "vCPU_hours": 0.63, "longest_run": "Our DFT code, PBE+D3 single point with band energies (16 atoms, 5×5×5 k-mesh, bands at 61 k-points): 44 s on 16 vCPUs (AMD EPYC)"}, {"method": "rev-vdW-DF2", "program": "VASP 6.6.1", "values": {"volume": 32.75, "a": 8.898, "c": 13.236}, "minus_measured": {"volume": 0.79, "a": 0.049, "c": 0.177}, "volume_above_measured_percent": 2.5}, {"method": "revPBE+D3", "program": "our DFT code", "values": {"volume": 31.68, "a": 8.807, "c": 13.07}, "minus_measured": {"volume": -0.28, "a": -0.042, "c": 0.011}, "volume_above_measured_percent": -0.9, "vCPU_hours": 0.48, "longest_run": "Our DFT code, revPBE+D3 single point with band energies (16 atoms, 5×5×5 k-mesh, bands at 155 k-points): 34 s on 16 vCPUs (AMD EPYC)"}, {"method": "rVV10", "program": "VASP 6.6.1", "values": {"volume": 34.26, "a": 9.03, "c": 13.446}, "minus_measured": {"volume": 2.3, "a": 0.181, "c": 0.387}, "volume_above_measured_percent": 7.2}, {"method": "vdW-DF-cx", "program": "VASP 6.6.1", "values": {"volume": 31.59, "a": 8.8, "c": 13.056}, "minus_measured": {"volume": -0.37, "a": -0.049, "c": -0.003}, "volume_above_measured_percent": -1.1}, {"method": "vdW-DF2", "program": "VASP 6.6.1", "values": {"volume": 38.61, "a": 9.356, "c": 14.115}, "minus_measured": {"volume": 6.65, "a": 0.507, "c": 1.056}, "volume_above_measured_percent": 20.8}, {"method": "vdW-DF3-opt2", "program": "VASP 6.6.1", "values": {"volume": 32.46, "a": 8.873, "c": 13.193}, "minus_measured": {"volume": 0.5, "a": 0.024, "c": 0.134}, "volume_above_measured_percent": 1.6}], "meta-GGAs": [{"method": "LAK", "program": "VASP 6.6.1", "values": {"volume": 37.36, "a": 9.263, "c": 13.933}, "minus_measured": {"volume": 5.4, "a": 0.414, "c": 0.874}, "volume_above_measured_percent": 16.9}, {"method": "MS2", "program": "VASP 6.6.1", "values": {"volume": 31.33, "a": 8.771, "c": 13.032}, "minus_measured": {"volume": -0.63, "a": -0.078, "c": -0.027}, "volume_above_measured_percent": -2.0}, {"method": "OFR2", "program": "VASP 6.6.1", "values": {"volume": 31.84, "a": 8.816, "c": 13.109}, "minus_measured": {"volume": -0.12, "a": -0.033, "c": 0.05}, "volume_above_measured_percent": -0.4}, {"method": "revTPSS", "program": "VASP 6.6.1", "values": {"volume": 31.94, "a": 8.851, "c": 13.05}, "minus_measured": {"volume": -0.02, "a": 0.002, "c": -0.009}, "volume_above_measured_percent": 0.0}, {"method": "r²SCAN", "program": "our DFT code", "values": {"volume": 33.39, "a": 8.957, "c": 13.32}, "minus_measured": {"volume": 1.43, "a": 0.108, "c": 0.261}, "volume_above_measured_percent": 4.5, "vCPU_hours": 0.2, "longest_run": "Our DFT code, r²SCAN relaxation (16 atoms, 75 k-points, 5 steps): 17 s on 16 vCPUs (AMD EPYC)"}, {"method": "r²SCAN", "program": "VASP 6.6.1", "values": {"volume": 33.39, "a": 8.957, "c": 13.319}, "minus_measured": {"volume": 1.43, "a": 0.108, "c": 0.26}, "volume_above_measured_percent": 4.5}, {"method": "r²SCAN", "program": "ABINIT 10.8.3", "values": {"volume": 33.43, "a": 8.959, "c": 13.329}, "minus_measured": {"volume": 1.47, "a": 0.11, "c": 0.27}, "volume_above_measured_percent": 4.6}, {"method": "r²SCAN+D3", "program": "our DFT code", "values": {"volume": 32.47, "a": 8.881, "c": 13.173}, "minus_measured": {"volume": 0.51, "a": 0.032, "c": 0.114}, "volume_above_measured_percent": 1.6, "vCPU_hours": 0.25, "longest_run": "Our DFT code, r²SCAN+D3 single point with band energies (16 atoms, 75 k-points, bands at 3 k-points): 24 s on 4 vCPUs (Intel Xeon)"}, {"method": "r²SCAN+D4", "program": "our DFT code", "values": {"volume": 32.83, "a": 8.912, "c": 13.225}, "minus_measured": {"volume": 0.87, "a": 0.063, "c": 0.166}, "volume_above_measured_percent": 2.7, "vCPU_hours": 0.24, "longest_run": "Our DFT code, r²SCAN+D4 single point (16 atoms, 16 k-points, spin-polarised): 20 s on 4 vCPUs (Intel Xeon)"}, {"method": "r²SCAN+rVV10", "program": "our DFT code", "values": {"volume": 32.3, "a": 8.87, "c": 13.137}, "minus_measured": {"volume": 0.34, "a": 0.021, "c": 0.078}, "volume_above_measured_percent": 1.1, "vCPU_hours": 0.26, "longest_run": "Our DFT code, r²SCAN+rVV10 single point (16 atoms, 16 k-points, spin-polarised): 23 s on 4 vCPUs (AMD EPYC)"}, {"method": "r²SCAN-L", "program": "VASP 6.6.1", "values": {"volume": 33.98, "a": 9.005, "c": 13.411}, "minus_measured": {"volume": 2.02, "a": 0.156, "c": 0.352}, "volume_above_measured_percent": 6.3}, {"method": "SCAN", "program": "VASP 6.6.1", "values": {"volume": 32.78, "a": 8.895, "c": 13.26}, "minus_measured": {"volume": 0.82, "a": 0.046, "c": 0.201}, "volume_above_measured_percent": 2.6}], "hybrid functionals": [{"method": "B3LYP", "program": "our DFT code", "values": {"volume": 36.95, "a": 9.2, "c": 13.969}, "minus_measured": {"volume": 4.99, "a": 0.351, "c": 0.91}, "volume_above_measured_percent": 15.6, "vCPU_hours": 1.3, "longest_run": "Our DFT code, B3LYP relaxation (16 atoms, 16 k-points, 5 steps): 2.0 min on 16 vCPUs (Intel Xeon)"}, {"method": "HSE06", "program": "our DFT code", "values": {"volume": 33.39, "a": 8.934, "c": 13.384}, "minus_measured": {"volume": 1.43, "a": 0.085, "c": 0.325}, "volume_above_measured_percent": 4.5, "vCPU_hours": 0.78, "longest_run": "Our DFT code, HSE06 relaxation (16 atoms, 16 k-points, 4 steps): 80 s on 16 vCPUs (AMD EPYC)"}, {"method": "HSE06", "program": "VASP 6.6.1", "values": {"volume": 33.25, "a": 8.928, "c": 13.348}, "minus_measured": {"volume": 1.29, "a": 0.079, "c": 0.289}, "volume_above_measured_percent": 4.1}, {"method": "HSE06+D3", "program": "our DFT code", "values": {"volume": 30.57, "a": 8.711, "c": 12.891}, "minus_measured": {"volume": -1.39, "a": -0.138, "c": -0.168}, "volume_above_measured_percent": -4.4, "vCPU_hours": 2.5, "longest_run": "Our DFT code, HSE06 single point with band energies (16 atoms, 3×3×3 k-mesh, bands at 3 k-points): 94 s on 16 vCPUs (AMD EPYC)"}, {"method": "HSEsol", "program": "our DFT code", "values": {"volume": 31.47, "a": 8.783, "c": 13.052}, "minus_measured": {"volume": -0.49, "a": -0.066, "c": -0.007}, "volume_above_measured_percent": -1.5, "vCPU_hours": 9.1, "longest_run": "Our DFT code, HSEsol relaxation (16 atoms, 32 k-points, 5 steps): 9.2 min on 32 vCPUs (Intel Xeon)"}, {"method": "PBE0", "program": "our DFT code", "values": {"volume": 33.41, "a": 8.94, "c": 13.377}, "minus_measured": {"volume": 1.45, "a": 0.091, "c": 0.318}, "volume_above_measured_percent": 4.6, "vCPU_hours": 1.3, "longest_run": "Our DFT code, PBE0 single point (16 atoms, 3×3×3 k-mesh): 86 s on 16 vCPUs (AMD EPYC)"}, {"method": "r²SCAN0", "program": "our DFT code", "values": {"volume": 33.29, "a": 8.94, "c": 13.33}, "minus_measured": {"volume": 1.33, "a": 0.091, "c": 0.271}, "volume_above_measured_percent": 4.2, "vCPU_hours": 1.1, "longest_run": "Our DFT code, r²SCAN0 single point with band energies (16 atoms, 3×3×3 k-mesh, bands at 3 k-points): 91 s on 16 vCPUs (Intel Xeon)"}, {"method": "r²SCANh", "program": "our DFT code", "values": {"volume": 33.38, "a": 8.946, "c": 13.348}, "minus_measured": {"volume": 1.42, "a": 0.097, "c": 0.289}, "volume_above_measured_percent": 4.5, "vCPU_hours": 0.86, "longest_run": "Our DFT code, r²SCANh single point (16 atoms, 3×3×3 k-mesh): 51 s on 16 vCPUs (AMD EPYC)"}]}}